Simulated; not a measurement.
{"formula": "Rh2MnSn", "space_group": "Fm-3m", "property": "magnetic order and moments", "units": {}, "notes": ["A real order can be non-collinear, or repeat over a longer distance than any of the few arrangements that are calculated.", "The measured volume is a single paper's, mostly at room temperature, and other papers' can differ from it by 1 or 2%.", "The starting structure is a measured one from the Crystallography Open Database, with 4 atoms in the primitive cell.", "Each ground state has the lowest of a few collinear magnetic orders, which needn't be the real crystal's.", "A method without structure_from relaxed the crystal itself. Its time sums all of its runs on this crystal, with any search of magnetic orders. A method with structure_from starts from that ground state, whose runs its time leaves out, and so does one with relaxed_again_from, which then relaxes the crystal by its own method. Runs on elements and free atoms, which many crystals share, are mostly left out too. Machines differ, so like runs' times can differ severalfold. K-points are counted before symmetry."], "measured": [{"quantity": "magnetic order", "value": "ferromagnetic", "source": "quoted by Benichou et al., Revista Mexicana de Física, 2022"}], "calculated": {"the local density approximation": [{"method": "LDA, among collinear orders", "program": "our DFT code", "values": {"magnetic order": "antiferromagnetic"}, "volume_above_measured_percent": -5.2, "vCPU_hours": 0.3, "longest_run": "Our DFT code, LDA relaxation (8 atoms, 360 k-points, spin-polarised, 8 steps): 31 s on 4 vCPUs (Intel Xeon)"}], "GGAs": [{"method": "AM05, among collinear orders", "program": "VASP 6.6.1", "values": {"magnetic order": "antiferromagnetic"}, "volume_above_measured_percent": -2.7}, {"method": "BLYP, among collinear orders", "program": "our DFT code", "values": {"magnetic order": "antiferromagnetic"}, "volume_above_measured_percent": 7.3, "vCPU_hours": 0.3, "longest_run": "Our DFT code, BLYP relaxation (8 atoms, 256 k-points, spin-polarised, 8 steps): 31 s on 4 vCPUs (Intel Xeon)"}, {"method": "PBE, among collinear orders", "program": "VASP 6.6.1", "values": {"magnetic order": "antiferromagnetic"}, "volume_above_measured_percent": 2.0}, {"method": "PBE, among collinear orders", "program": "our DFT code", "qualified_as": {"magnetic order": "its energy against the other sort of order wasn't established"}, "values": {"magnetic order": "antiferromagnetic"}, "volume_above_measured_percent": 1.9, "vCPU_hours": 0.54, "longest_run": "Our DFT code, PBE relaxation (8 atoms, 720 k-points, spin-polarised, 4 steps): 41 s on 16 vCPUs (Intel Xeon)"}, {"method": "PBEsol, among collinear orders", "program": "our DFT code", "values": {"magnetic order": "antiferromagnetic"}, "volume_above_measured_percent": -2.4, "vCPU_hours": 0.36, "longest_run": "Our DFT code, PBEsol relaxation (8 atoms, 288 k-points, spin-polarised, 8 steps): 34 s on 4 vCPUs (Intel Xeon)"}, {"method": "PBEsol, among collinear orders", "program": "VASP 6.6.1", "values": {"magnetic order": "antiferromagnetic"}, "volume_above_measured_percent": -2.3}, {"method": "revPBE, among collinear orders", "program": "our DFT code", "values": {"magnetic order": "antiferromagnetic"}, "volume_above_measured_percent": 3.8, "vCPU_hours": 0.26, "longest_run": "Our DFT code, revPBE relaxation (8 atoms, 294 k-points, spin-polarised, 7 steps): 29 s on 4 vCPUs (Intel Xeon)"}, {"method": "RPBE, among collinear orders", "program": "our DFT code", "values": {"magnetic order": "antiferromagnetic"}, "volume_above_measured_percent": 4.5, "vCPU_hours": 0.26, "longest_run": "Our DFT code, RPBE relaxation (8 atoms, 294 k-points, spin-polarised, 7 steps): 37 s on 4 vCPUs (Intel Xeon)"}], "GGAs with dispersion forces": [{"method": "BEEF-vdW, among collinear orders", "program": "VASP 6.6.1", "values": {"magnetic order": "antiferromagnetic"}, "volume_above_measured_percent": 4.1}, {"method": "optB86b-vdW, among collinear orders", "program": "VASP 6.6.1", "values": {"magnetic order": "antiferromagnetic"}, "volume_above_measured_percent": -0.3}, {"method": "optB88-vdW, among collinear orders", "program": "VASP 6.6.1", "values": {"magnetic order": "antiferromagnetic"}, "volume_above_measured_percent": 1.7}, {"method": "PBE+D3, among collinear orders", "program": "our DFT code", "values": {"magnetic order": "antiferromagnetic"}, "volume_above_measured_percent": -1.3, "vCPU_hours": 0.33, "longest_run": "Our DFT code, PBE+D3 relaxation (8 atoms, 294 k-points, spin-polarised, 8 steps): 38 s on 4 vCPUs (Intel Xeon)"}, {"method": "rev-vdW-DF2, among collinear orders", "program": "VASP 6.6.1", "values": {"magnetic order": "antiferromagnetic"}, "volume_above_measured_percent": 0.0}, {"method": "revPBE+D3, among collinear orders", "program": "our DFT code", "qualified_as": {"magnetic order": "its energy against the other sort of order wasn't established"}, "values": {"magnetic order": "antiferromagnetic"}, "volume_above_measured_percent": -2.4, "vCPU_hours": 0.44, "longest_run": "Our DFT code, revPBE+D3 relaxation (8 atoms, 288 k-points, spin-polarised, 8 steps): 36 s on 4 vCPUs (Intel Xeon)"}, {"method": "rVV10, among collinear orders", "program": "VASP 6.6.1", "values": {"magnetic order": "antiferromagnetic"}, "volume_above_measured_percent": 4.0}, {"method": "vdW-DF-cx, among collinear orders", "program": "VASP 6.6.1", "values": {"magnetic order": "antiferromagnetic"}, "volume_above_measured_percent": -1.7}, {"method": "vdW-DF2, among collinear orders", "program": "VASP 6.6.1", "values": {"magnetic order": "antiferromagnetic"}, "volume_above_measured_percent": 10.7}, {"method": "vdW-DF3-opt2, among collinear orders", "program": "VASP 6.6.1", "values": {"magnetic order": "antiferromagnetic"}, "volume_above_measured_percent": -0.4}], "meta-GGAs": [{"method": "LAK, among collinear orders", "program": "VASP 6.6.1", "values": {"magnetic order": "ferromagnetic"}, "volume_above_measured_percent": 6.0}, {"method": "OFR2, among collinear orders", "program": "VASP 6.6.1", "values": {"magnetic order": "antiferromagnetic"}, "volume_above_measured_percent": -1.7}, {"method": "r²SCAN+D3, among collinear orders", "program": "our DFT code", "notes": ["In our tests, without D3, r²SCAN made most magnetic metals' net moments too large, a few by over half. A weak moment can be several times too large, and even a large one may not be real."], "values": {"magnetic order": "ferromagnetic"}, "volume_above_measured_percent": -0.8, "vCPU_hours": 0.28, "longest_run": "Our DFT code, r²SCAN+D3 single point with band energies (4 atoms, 15×15×15 k-mesh, bands at 132 k-points, spin-polarised): 32 s on 4 vCPUs (Intel Xeon)"}, {"method": "r²SCAN+D4, among collinear orders", "program": "our DFT code", "notes": ["In our tests, without D4, r²SCAN made most magnetic metals' net moments too large, a few by over half. A weak moment can be several times too large, and even a large one may not be real."], "values": {"magnetic order": "ferromagnetic"}, "volume_above_measured_percent": -0.4, "vCPU_hours": 0.37, "longest_run": "Our DFT code, r²SCAN+D4 single point with band energies (4 atoms, 15×15×15 k-mesh, bands at 132 k-points, spin-polarised): 30 s on 4 vCPUs (Intel Xeon)"}, {"method": "r²SCAN+rVV10, among collinear orders", "program": "our DFT code", "notes": ["In our tests, without rVV10, r²SCAN made most magnetic metals' net moments too large, a few by over half. A weak moment can be several times too large, and even a large one may not be real."], "values": {"magnetic order": "ferromagnetic"}, "volume_above_measured_percent": -0.6, "vCPU_hours": 0.34, "longest_run": "Our DFT code, r²SCAN+rVV10 single point with band energies (4 atoms, 15×15×15 k-mesh, bands at 132 k-points, spin-polarised): 16 s on 4 vCPUs (Intel Xeon)"}, {"method": "r²SCAN, among collinear orders", "program": "our DFT code", "notes": ["In our tests r²SCAN made most magnetic metals' net moments too large, a few by over half. A weak moment can be several times too large, and even a large one may not be real."], "values": {"magnetic order": "ferromagnetic"}, "volume_above_measured_percent": 0.5, "vCPU_hours": 0.21, "longest_run": "Our DFT code, r²SCAN single point (16 atoms, 128 k-points, spin-polarised, light settings): 28 s on 4 vCPUs (Intel Xeon)"}, {"method": "r²SCAN, among collinear orders", "program": "VASP 6.6.1", "notes": ["In our tests r²SCAN made most magnetic metals' net moments too large, a few by over half. A weak moment can be several times too large, and even a large one may not be real."], "values": {"magnetic order": "ferromagnetic"}, "volume_above_measured_percent": 0.7}, {"method": "r²SCAN, among collinear orders", "program": "ABINIT 10.8.3", "notes": ["In our tests r²SCAN made most magnetic metals' net moments too large, a few by over half. A weak moment can be several times too large, and even a large one may not be real."], "values": {"magnetic order": "ferromagnetic"}, "volume_above_measured_percent": 0.8}, {"method": "SCAN, among collinear orders", "program": "VASP 6.6.1", "values": {"magnetic order": "ferromagnetic"}, "volume_above_measured_percent": -0.4}], "hybrid functionals": [{"method": "B3LYP, among a few collinear orders from r²SCAN's search", "program": "our DFT code", "notes": ["In a magnetic alloy or element, B3LYP has several states of the d orbitals, and one of lower symmetry may lie below this one. In our tests in HSE06 one did in four of eight such metals, by 0.04 to 0.21 eV per atom. Opposed spins can themselves lower the symmetry and reach such a state, so the difference between the two orders may be off by as much."], "values": {"magnetic order": "ferromagnetic"}, "volume_above_measured_percent": 5.2, "vCPU_hours": 14, "longest_run": "Our DFT code, B3LYP relaxation (8 atoms, 256 k-points, spin-polarised, 5 steps): 29 min on 16 vCPUs (AMD EPYC)"}, {"method": "HSE06+D3, among a few collinear orders from r²SCAN's search", "program": "our DFT code", "notes": ["In a magnetic alloy or element, HSE06+D3 has several states of the d orbitals, and one of lower symmetry may lie below this one. In our tests in HSE06 one did in four of eight such metals, by 0.04 to 0.21 eV per atom. Opposed spins can themselves lower the symmetry and reach such a state, so the difference between the two orders may be off by as much."], "values": {"magnetic order": "ferromagnetic"}, "volume_above_measured_percent": -3.1, "vCPU_hours": 5.2, "longest_run": "Our DFT code, HSE06+D3 relaxation (8 atoms, 216 k-points, spin-polarised, 5 steps): 9.4 min on 16 vCPUs (Intel Xeon)"}, {"method": "HSE06, among a few collinear orders from r²SCAN's search", "program": "our DFT code", "notes": ["In a magnetic alloy or element, HSE06 has several states of the d orbitals, and one of lower symmetry may lie below this one. In our tests in HSE06 one did in four of eight such metals, by 0.04 to 0.21 eV per atom. Opposed spins can themselves lower the symmetry and reach such a state, so the difference between the two orders may be off by as much."], "values": {"magnetic order": "ferromagnetic"}, "volume_above_measured_percent": 0.8, "vCPU_hours": 4.3, "longest_run": "Our DFT code, HSE06 relaxation (8 atoms, 256 k-points, spin-polarised, 4 steps): 6.0 min on 16 vCPUs (AMD EPYC)"}, {"method": "HSEsol, among a few collinear orders from r²SCAN's search", "program": "our DFT code", "notes": ["In a magnetic alloy or element, HSEsol has several states of the d orbitals, and one of lower symmetry may lie below this one. In our tests in HSE06 one did in four of eight such metals, by 0.04 to 0.21 eV per atom. Opposed spins can themselves lower the symmetry and reach such a state, so the difference between the two orders may be off by as much."], "values": {"magnetic order": "ferromagnetic"}, "volume_above_measured_percent": -1.9, "vCPU_hours": 4.6, "longest_run": "Our DFT code, HSEsol relaxation (8 atoms, 256 k-points, spin-polarised, 5 steps): 7.7 min on 16 vCPUs (AMD EPYC)"}, {"method": "PBE0, among a few collinear orders from r²SCAN's search", "program": "our DFT code", "notes": ["In a magnetic alloy or element, PBE0 has several states of the d orbitals, and one of lower symmetry may lie below this one. In our tests in HSE06 one did in four of eight such metals, by 0.04 to 0.21 eV per atom. Opposed spins can themselves lower the symmetry and reach such a state, so the difference between the two orders may be off by as much."], "values": {"magnetic order": "ferromagnetic"}, "volume_above_measured_percent": 0.8, "vCPU_hours": 7.3, "longest_run": "Our DFT code, PBE0 single point (8 atoms, 256 k-points, spin-polarised): 7.5 min on 16 vCPUs (Intel Xeon)"}, {"method": "r²SCAN0, among a few collinear orders from r²SCAN's search", "program": "our DFT code", "notes": ["In a magnetic alloy or element, r²SCAN0 has several states of the d orbitals, and one of lower symmetry may lie below this one. In our tests in HSE06 one did in four of eight such metals, by 0.04 to 0.21 eV per atom. Opposed spins can themselves lower the symmetry and reach such a state, so the difference between the two orders may be off by as much."], "values": {"magnetic order": "ferromagnetic"}, "volume_above_measured_percent": -0.3, "vCPU_hours": 6.6, "longest_run": "Our DFT code, r²SCAN0 relaxation (8 atoms, 256 k-points, spin-polarised, 4 steps): 11 min on 16 vCPUs (Intel Xeon)"}, {"method": "r²SCANh, among a few collinear orders from r²SCAN's search", "program": "our DFT code", "notes": ["In a magnetic alloy or element, r²SCANh has several states of the d orbitals, and one of lower symmetry may lie below this one. In our tests in HSE06 one did in four of eight such metals, by 0.04 to 0.21 eV per atom. Opposed spins can themselves lower the symmetry and reach such a state, so the difference between the two orders may be off by as much."], "values": {"magnetic order": "ferromagnetic"}, "volume_above_measured_percent": 0.2, "vCPU_hours": 6.2, "longest_run": "Our DFT code, r²SCANh relaxation (8 atoms, 256 k-points, spin-polarised, 4 steps): 14 min on 16 vCPUs (AMD EPYC)"}]}, "without_a_value": [{"methods": ["PBE+U in our DFT code"], "why": "Our set-up doesn't run it: PBE+U's Hubbard U and elements' energies were fitted to oxides, and don't hold in an alloy."}, {"methods": ["revTPSS in VASP"], "why": "Our set-up doesn't run it."}, {"methods": ["MS2 in VASP"], "why": "It gave no result. The electrons settled in another state when the bands were calculated."}, {"methods": ["r²SCAN-L in VASP"], "why": "Our set-up doesn't run it."}], "notes_on_the_results": {"notes_on_several_methods": [{"methods": ["LDA, among collinear orders", "AM05, among collinear orders", "BLYP, among collinear orders", "PBE, among collinear orders", "PBEsol, among collinear orders", "revPBE, among collinear orders", "RPBE, among collinear orders", "BEEF-vdW, among collinear orders", "optB86b-vdW, among collinear orders", "optB88-vdW, among collinear orders", "PBE+D3, among collinear orders", "rev-vdW-DF2, among collinear orders", "revPBE+D3, among collinear orders", "rVV10, among collinear orders", "vdW-DF-cx, among collinear orders", "vdW-DF2, among collinear orders", "vdW-DF3-opt2, among collinear orders", "OFR2, among collinear orders"], "note": "Its relaxed structure has space group I4/mmm."}]}}